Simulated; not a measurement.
{"formula": "CsSmGeSe4", "space_group": "P2_12_12_1", "property": "cell", "units": {"volume": "Å³ per atom", "a": "Å", "b": "Å", "c": "Å"}, "notes": ["The measured volume is a single paper's, mostly at room temperature, and other papers' can differ from it by 1 or 2%.", "A calculated cell leaves out zero-point and thermal expansion, unless its method names them.", "The starting structure is a measured one from the Crystallography Open Database, with 28 atoms in the primitive cell.", "Our PAW files hold the 4f electrons of Sm in the core, as those of a trivalent ion, so its 4f moments and levels are left out unless a method treats that shell by name.", "A method without structure_from relaxed the crystal itself. Its time sums all of its runs on this crystal, with any search of magnetic orders. A method with structure_from starts from that ground state, whose runs its time leaves out, and so does one with relaxed_again_from, which then relaxes the crystal by its own method. Runs on elements and free atoms, which many crystals share, are mostly left out too. Machines differ, so like runs' times can differ severalfold. K-points are counted before symmetry."], "measured": [{"quantity": "volume", "value": 31.04, "conditions": "at 298 K", "source": "Martin and Dorhout, Inorganic Chemistry, 2003; COD 4310304"}, {"quantity": "a", "value": 6.707, "conditions": "at 298 K", "source": "Martin and Dorhout, Inorganic Chemistry, 2003; COD 4310304"}, {"quantity": "b", "value": 7.067, "conditions": "at 298 K", "source": "Martin and Dorhout, Inorganic Chemistry, 2003; COD 4310304"}, {"quantity": "c", "value": 18.334, "conditions": "at 298 K", "source": "Martin and Dorhout, Inorganic Chemistry, 2003; COD 4310304"}], "calculated": {"the local density approximation": [{"method": "LDA", "program": "our DFT code", "values": {"volume": 29.17, "a": 6.604, "b": 6.929, "c": 17.846}, "minus_measured": {"volume": -1.87, "a": -0.103, "b": -0.138, "c": -0.488}, "volume_above_measured_percent": -6.0, "vCPU_hours": 1.4, "longest_run": "Our DFT code, LDA relaxation (28 atoms, 12 k-points, 8 steps): 3.5 min on 4 vCPUs (AMD EPYC)"}], "GGAs": [{"method": "AM05", "program": "VASP 6.6.1", "values": {"volume": 31.93, "a": 6.775, "b": 7.086, "c": 18.625}, "minus_measured": {"volume": 0.89, "a": 0.068, "b": 0.019, "c": 0.291}, "volume_above_measured_percent": 2.9}, {"method": "BLYP", "program": "our DFT code", "values": {"volume": 36.14, "a": 7.082, "b": 7.369, "c": 19.386}, "minus_measured": {"volume": 5.1, "a": 0.375, "b": 0.302, "c": 1.052}, "volume_above_measured_percent": 16.4, "vCPU_hours": 1.9, "longest_run": "Our DFT code, BLYP relaxation (28 atoms, 8 k-points, 10 steps): 6.7 min on 4 vCPUs (Intel Xeon)"}, {"method": "PBE", "program": "VASP 6.6.1", "values": {"volume": 33.21, "a": 6.878, "b": 7.184, "c": 18.82}, "minus_measured": {"volume": 2.17, "a": 0.171, "b": 0.117, "c": 0.486}, "volume_above_measured_percent": 7.0}, {"method": "PBE", "program": "our DFT code", "values": {"volume": 33.17, "a": 6.873, "b": 7.18, "c": 18.824}, "minus_measured": {"volume": 2.13, "a": 0.166, "b": 0.113, "c": 0.49}, "volume_above_measured_percent": 6.9, "vCPU_hours": 1.8, "longest_run": "Our DFT code, PBE single point (28 atoms, 50 k-points): 4.1 min on 4 vCPUs (Intel Xeon)"}, {"method": "PBEsol", "program": "our DFT code", "values": {"volume": 30.72, "a": 6.711, "b": 7.019, "c": 18.263}, "minus_measured": {"volume": -0.32, "a": 0.004, "b": -0.048, "c": -0.071}, "volume_above_measured_percent": -1.0, "vCPU_hours": 2.1, "longest_run": "Our DFT code, PBEsol single point (28 atoms, 12 k-points, spin-polarised): 3.5 min on 4 vCPUs (Intel Xeon)"}, {"method": "PBEsol", "program": "VASP 6.6.1", "values": {"volume": 30.78, "a": 6.709, "b": 7.028, "c": 18.279}, "minus_measured": {"volume": -0.26, "a": 0.002, "b": -0.039, "c": -0.055}, "volume_above_measured_percent": -0.8}, {"method": "revPBE", "program": "our DFT code", "values": {"volume": 35.12, "a": 6.975, "b": 7.282, "c": 19.362}, "minus_measured": {"volume": 4.08, "a": 0.268, "b": 0.215, "c": 1.028}, "volume_above_measured_percent": 13.2, "vCPU_hours": 2.9, "longest_run": "Our DFT code, revPBE relaxation (28 atoms, 8 k-points, 8 steps): 5.5 min on 4 vCPUs (Intel Xeon)"}, {"method": "RPBE", "program": "our DFT code", "values": {"volume": 35.64, "a": 7.002, "b": 7.318, "c": 19.474}, "minus_measured": {"volume": 4.6, "a": 0.295, "b": 0.251, "c": 1.14}, "volume_above_measured_percent": 14.8, "vCPU_hours": 3.0, "longest_run": "Our DFT code, RPBE relaxation (28 atoms, 8 k-points, 7 steps): 4.8 min on 4 vCPUs (Intel Xeon)"}], "GGAs with dispersion forces": [{"method": "BEEF-vdW", "program": "VASP 6.6.1", "values": {"volume": 33.57, "a": 6.872, "b": 7.237, "c": 18.898}, "minus_measured": {"volume": 2.53, "a": 0.165, "b": 0.17, "c": 0.564}, "volume_above_measured_percent": 8.2}, {"method": "optB86b-vdW", "program": "VASP 6.6.1", "values": {"volume": 31.0, "a": 6.704, "b": 7.085, "c": 18.276}, "minus_measured": {"volume": -0.04, "a": -0.003, "b": 0.018, "c": -0.058}, "volume_above_measured_percent": -0.1}, {"method": "optB88-vdW", "program": "VASP 6.6.1", "values": {"volume": 31.55, "a": 6.76, "b": 7.126, "c": 18.335}, "minus_measured": {"volume": 0.51, "a": 0.053, "b": 0.059, "c": 0.001}, "volume_above_measured_percent": 1.6}, {"method": "PBE+D3", "program": "our DFT code", "values": {"volume": 30.85, "a": 6.701, "b": 7.045, "c": 18.297}, "minus_measured": {"volume": -0.19, "a": -0.006, "b": -0.022, "c": -0.037}, "volume_above_measured_percent": -0.6, "vCPU_hours": 2.0, "longest_run": "Our DFT code, PBE+D3 relaxation (28 atoms, 12 k-points, 10 steps): 3.0 min on 16 vCPUs (Intel Xeon)"}, {"method": "rev-vdW-DF2", "program": "VASP 6.6.1", "values": {"volume": 31.15, "a": 6.721, "b": 7.091, "c": 18.3}, "minus_measured": {"volume": 0.11, "a": 0.014, "b": 0.024, "c": -0.034}, "volume_above_measured_percent": 0.4}, {"method": "revPBE+D3", "program": "our DFT code", "values": {"volume": 30.7, "a": 6.667, "b": 7.026, "c": 18.352}, "minus_measured": {"volume": -0.34, "a": -0.04, "b": -0.041, "c": 0.018}, "volume_above_measured_percent": -1.1, "vCPU_hours": 1.8, "longest_run": "Our DFT code, revPBE+D3 single point (28 atoms, 50 k-points): 4.3 min on 4 vCPUs (Intel Xeon)"}, {"method": "rVV10", "program": "VASP 6.6.1", "values": {"volume": 32.03, "a": 6.827, "b": 7.166, "c": 18.334}, "minus_measured": {"volume": 0.99, "a": 0.12, "b": 0.099, "c": 0.0}, "volume_above_measured_percent": 3.2}, {"method": "vdW-DF-cx", "program": "VASP 6.6.1", "values": {"volume": 30.6, "a": 6.666, "b": 7.048, "c": 18.238}, "minus_measured": {"volume": -0.44, "a": -0.041, "b": -0.019, "c": -0.096}, "volume_above_measured_percent": -1.4}, {"method": "vdW-DF2", "program": "VASP 6.6.1", "values": {"volume": 34.78, "a": 7.023, "b": 7.351, "c": 18.863}, "minus_measured": {"volume": 3.74, "a": 0.316, "b": 0.284, "c": 0.529}, "volume_above_measured_percent": 12.1}, {"method": "vdW-DF3-opt2", "program": "VASP 6.6.1", "values": {"volume": 30.81, "a": 6.697, "b": 7.071, "c": 18.218}, "minus_measured": {"volume": -0.23, "a": -0.01, "b": 0.004, "c": -0.116}, "volume_above_measured_percent": -0.7}], "meta-GGAs": [{"method": "LAK", "program": "VASP 6.6.1", "values": {"volume": 33.15, "a": 6.92, "b": 7.225, "c": 18.565}, "minus_measured": {"volume": 2.11, "a": 0.213, "b": 0.158, "c": 0.231}, "volume_above_measured_percent": 6.8}, {"method": "MS2", "program": "VASP 6.6.1", "values": {"volume": 31.94, "a": 6.784, "b": 7.109, "c": 18.545}, "minus_measured": {"volume": 0.9, "a": 0.077, "b": 0.042, "c": 0.211}, "volume_above_measured_percent": 2.9}, {"method": "revTPSS", "program": "VASP 6.6.1", "values": {"volume": 32.08, "a": 6.769, "b": 7.118, "c": 18.642}, "minus_measured": {"volume": 1.04, "a": 0.062, "b": 0.051, "c": 0.308}, "volume_above_measured_percent": 3.4}, {"method": "r²SCAN", "program": "our DFT code", "values": {"volume": 32.16, "a": 6.802, "b": 7.136, "c": 18.549}, "minus_measured": {"volume": 1.12, "a": 0.095, "b": 0.069, "c": 0.215}, "volume_above_measured_percent": 3.6, "vCPU_hours": 0.77, "longest_run": "Our DFT code, r²SCAN single point (28 atoms, 12 k-points, spin-polarised): 80 s on 4 vCPUs (AMD EPYC)"}, {"method": "r²SCAN", "program": "VASP 6.6.1", "values": {"volume": 32.2, "a": 6.802, "b": 7.145, "c": 18.551}, "minus_measured": {"volume": 1.16, "a": 0.095, "b": 0.078, "c": 0.217}, "volume_above_measured_percent": 3.7}, {"method": "r²SCAN+D3", "program": "our DFT code", "values": {"volume": 31.12, "a": 6.728, "b": 7.079, "c": 18.296}, "minus_measured": {"volume": 0.08, "a": 0.021, "b": 0.012, "c": -0.038}, "volume_above_measured_percent": 0.3, "vCPU_hours": 1.4, "longest_run": "Our DFT code, r²SCAN+D3 single point with band energies (28 atoms, 12 k-points, bands at 34 k-points): 1.8 min on 16 vCPUs (Intel Xeon)"}, {"method": "r²SCAN+D4", "program": "our DFT code", "values": {"volume": 31.49, "a": 6.752, "b": 7.099, "c": 18.392}, "minus_measured": {"volume": 0.45, "a": 0.045, "b": 0.032, "c": 0.058}, "volume_above_measured_percent": 1.5, "vCPU_hours": 0.84, "longest_run": "Our DFT code, r²SCAN+D4 single point (28 atoms, 12 k-points, spin-polarised): 86 s on 4 vCPUs (Intel Xeon)"}, {"method": "r²SCAN+rVV10", "program": "our DFT code", "values": {"volume": 30.97, "a": 6.713, "b": 7.075, "c": 18.255}, "minus_measured": {"volume": -0.07, "a": 0.006, "b": 0.008, "c": -0.079}, "volume_above_measured_percent": -0.2, "vCPU_hours": 1.7, "longest_run": "Our DFT code, r²SCAN+rVV10 single point with band energies (28 atoms, 12 k-points, bands at 34 k-points): 2.0 min on 16 vCPUs (Intel Xeon)"}, {"method": "r²SCAN-L", "program": "VASP 6.6.1", "values": {"volume": 32.01, "a": 6.796, "b": 7.137, "c": 18.475}, "minus_measured": {"volume": 0.97, "a": 0.089, "b": 0.07, "c": 0.141}, "volume_above_measured_percent": 3.1}, {"method": "SCAN", "program": "VASP 6.6.1", "values": {"volume": 31.86, "a": 6.777, "b": 7.123, "c": 18.481}, "minus_measured": {"volume": 0.82, "a": 0.07, "b": 0.056, "c": 0.147}, "volume_above_measured_percent": 2.6}], "hybrid functionals": [{"method": "B3LYP", "program": "our DFT code", "values": {"volume": 34.93, "a": 7.008, "b": 7.292, "c": 19.137}, "minus_measured": {"volume": 3.89, "a": 0.301, "b": 0.225, "c": 0.803}, "volume_above_measured_percent": 12.5, "vCPU_hours": 11, "longest_run": "Our DFT code, B3LYP relaxation (28 atoms, 9 k-points, 9 steps): 16 min on 32 vCPUs (AMD EPYC)"}, {"method": "HSE06", "program": "our DFT code", "values": {"volume": 32.6, "a": 6.836, "b": 7.138, "c": 18.704}, "minus_measured": {"volume": 1.56, "a": 0.129, "b": 0.071, "c": 0.37}, "volume_above_measured_percent": 5.0, "vCPU_hours": 8.3, "longest_run": "Our DFT code, HSE06 relaxation (28 atoms, 9 k-points, 6 steps): 8.4 min on 32 vCPUs (AMD EPYC)"}, {"method": "HSE06+D3", "program": "our DFT code", "values": {"volume": 29.66, "a": 6.626, "b": 6.969, "c": 17.988}, "minus_measured": {"volume": -1.38, "a": -0.081, "b": -0.098, "c": -0.346}, "volume_above_measured_percent": -4.4, "vCPU_hours": 10, "longest_run": "Our DFT code, HSE06+D3 relaxation (28 atoms, 9 k-points, 6 steps): 11 min on 32 vCPUs (AMD EPYC)"}, {"method": "HSEsol", "program": "our DFT code", "values": {"volume": 30.93, "a": 6.735, "b": 7.031, "c": 18.292}, "minus_measured": {"volume": -0.11, "a": 0.028, "b": -0.036, "c": -0.042}, "volume_above_measured_percent": -0.3, "vCPU_hours": 10, "longest_run": "Our DFT code, HSEsol relaxation (28 atoms, 9 k-points, 8 steps): 10 min on 32 vCPUs (AMD EPYC)"}, {"method": "PBE0", "program": "our DFT code", "values": {"volume": 32.54, "a": 6.836, "b": 7.133, "c": 18.684}, "minus_measured": {"volume": 1.5, "a": 0.129, "b": 0.066, "c": 0.35}, "volume_above_measured_percent": 4.8, "vCPU_hours": 7.5, "longest_run": "Our DFT code, PBE0 relaxation (28 atoms, 9 k-points, 7 steps): 9.2 min on 32 vCPUs (AMD EPYC)"}, {"method": "r²SCAN0", "program": "our DFT code", "values": {"volume": 31.99, "a": 6.794, "b": 7.118, "c": 18.519}, "minus_measured": {"volume": 0.95, "a": 0.087, "b": 0.051, "c": 0.185}, "volume_above_measured_percent": 3.1, "vCPU_hours": 6.0, "longest_run": "Our DFT code, r²SCAN0 relaxation (28 atoms, 9 k-points, 4 steps): 6.0 min on 32 vCPUs (AMD EPYC)"}, {"method": "r²SCANh", "program": "our DFT code", "values": {"volume": 32.1, "a": 6.798, "b": 7.132, "c": 18.538}, "minus_measured": {"volume": 1.06, "a": 0.091, "b": 0.065, "c": 0.204}, "volume_above_measured_percent": 3.4, "vCPU_hours": 5.0, "longest_run": "Our DFT code, r²SCANh relaxation (28 atoms, 9 k-points, 4 steps): 5.0 min on 32 vCPUs (AMD EPYC)"}]}, "without_a_value": [{"methods": ["HSE06 in VASP"], "why": "Our set-up doesn't run it."}, {"methods": ["r²SCAN in ABINIT"], "why": "Our set-up doesn't run it."}, {"methods": ["OFR2 in VASP"], "why": "Our set-up doesn't run it."}]}